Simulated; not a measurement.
{"formula": "TiSi2", "space_group": "Fddd", "property": "Sommerfeld coefficient", "units": {"Sommerfeld coefficient": "mJ/(mol K²)"}, "notes": ["A measured coefficient includes the enhancement of the electrons' mass by phonons and by spin fluctuations.", "The measured volume is a single paper's, mostly at room temperature, and other papers' can differ from it by 1 or 2%.", "A value from a ground state's bands leaves out spin–orbit coupling.", "The starting structure is a measured one from the Crystallography Open Database, with 6 atoms in the primitive cell.", "A method without structure_from relaxed the crystal itself. Its time sums all of its runs on this crystal, with any search of magnetic orders. A method with structure_from starts from that ground state, whose runs its time leaves out, and so does one with relaxed_again_from, which then relaxes the crystal by its own method. Runs on elements and free atoms, which many crystals share, are mostly left out too. Machines differ, so like runs' times can differ severalfold. K-points are counted before symmetry."], "measured": [{"quantity": "Sommerfeld coefficient", "value": 3.35, "conditions": "from 1.6 to 22 K, from the heat capacity, on a single crystal", "source": "Affronte et al., Physical Review B, 1996"}], "calculated": {"the local density approximation": [{"method": "LDA's bands alone, averaged over about 0.1 eV", "program": "our DFT code", "values": {"Sommerfeld coefficient": 2.6}, "minus_measured": {"Sommerfeld coefficient": -0.75}, "volume_above_measured_percent": -4.6, "vCPU_hours": 0.089, "longest_run": "Our DFT code, LDA relaxation (6 atoms, 8×8×8 k-mesh, 7 steps): 26 s on 4 vCPUs (Intel Xeon)"}], "GGAs": [{"method": "AM05's bands alone, averaged over about 0.1 eV", "program": "VASP 6.6.1", "values": {"Sommerfeld coefficient": 2.67}, "minus_measured": {"Sommerfeld coefficient": -0.68}, "volume_above_measured_percent": -3.2}, {"method": "BLYP's bands alone, averaged over about 0.1 eV", "program": "our DFT code", "values": {"Sommerfeld coefficient": 2.93}, "minus_measured": {"Sommerfeld coefficient": -0.42}, "volume_above_measured_percent": 5.9, "vCPU_hours": 0.22, "longest_run": "Our DFT code, BLYP relaxation (6 atoms, 8×8×8 k-mesh, 8 steps): 31 s on 4 vCPUs (Intel Xeon)"}, {"method": "PBE's bands alone, averaged over about 0.1 eV", "program": "VASP 6.6.1", "values": {"Sommerfeld coefficient": 2.78}, "minus_measured": {"Sommerfeld coefficient": -0.57}, "volume_above_measured_percent": 0.2}, {"method": "PBE's bands alone, averaged over about 0.1 eV", "program": "our DFT code", "values": {"Sommerfeld coefficient": 2.72}, "minus_measured": {"Sommerfeld coefficient": -0.63}, "volume_above_measured_percent": 0.2, "vCPU_hours": 0.11, "longest_run": "Our DFT code, PBE relaxation (6 atoms, 8×8×8 k-mesh, 7 steps): 24 s on 4 vCPUs (Intel Xeon)"}, {"method": "PBEsol's bands alone, averaged over about 0.1 eV", "program": "our DFT code", "values": {"Sommerfeld coefficient": 2.64}, "minus_measured": {"Sommerfeld coefficient": -0.71}, "volume_above_measured_percent": -2.5, "vCPU_hours": 0.11, "longest_run": "Our DFT code, PBEsol relaxation (6 atoms, 8×8×8 k-mesh, 6 steps): 24 s on 4 vCPUs (Intel Xeon)"}, {"method": "PBEsol's bands alone, averaged over about 0.1 eV", "program": "VASP 6.6.1", "values": {"Sommerfeld coefficient": 2.7}, "minus_measured": {"Sommerfeld coefficient": -0.65}, "volume_above_measured_percent": -2.5}, {"method": "revPBE's bands alone, averaged over about 0.1 eV", "program": "our DFT code", "values": {"Sommerfeld coefficient": 2.76}, "minus_measured": {"Sommerfeld coefficient": -0.59}, "volume_above_measured_percent": 1.6, "vCPU_hours": 0.089, "longest_run": "Our DFT code, revPBE relaxation (6 atoms, 8×8×8 k-mesh, 7 steps): 28 s on 4 vCPUs (Intel Xeon)"}, {"method": "RPBE's bands alone, averaged over about 0.1 eV", "program": "our DFT code", "values": {"Sommerfeld coefficient": 2.77}, "minus_measured": {"Sommerfeld coefficient": -0.58}, "volume_above_measured_percent": 2.1, "vCPU_hours": 0.09, "longest_run": "Our DFT code, RPBE relaxation (6 atoms, 8×8×8 k-mesh, 7 steps): 28 s on 4 vCPUs (Intel Xeon)"}], "GGAs with dispersion forces": [{"method": "BEEF-vdW's bands alone, averaged over about 0.1 eV", "program": "VASP 6.6.1", "values": {"Sommerfeld coefficient": 2.76}, "minus_measured": {"Sommerfeld coefficient": -0.59}, "volume_above_measured_percent": -0.7}, {"method": "optB86b-vdW's bands alone, averaged over about 0.1 eV", "program": "VASP 6.6.1", "values": {"Sommerfeld coefficient": 2.76}, "minus_measured": {"Sommerfeld coefficient": -0.59}, "volume_above_measured_percent": -0.4}, {"method": "optB88-vdW's bands alone, averaged over about 0.1 eV", "program": "VASP 6.6.1", "values": {"Sommerfeld coefficient": 2.84}, "minus_measured": {"Sommerfeld coefficient": -0.51}, "volume_above_measured_percent": 1.6}, {"method": "PBE+D3's bands alone, averaged over about 0.1 eV", "program": "our DFT code", "values": {"Sommerfeld coefficient": 2.6}, "minus_measured": {"Sommerfeld coefficient": -0.75}, "volume_above_measured_percent": -4.1, "vCPU_hours": 0.099, "longest_run": "Our DFT code, PBE+D3 relaxation (6 atoms, 8×8×8 k-mesh, 7 steps): 27 s on 4 vCPUs (Intel Xeon)"}, {"method": "rev-vdW-DF2's bands alone, averaged over about 0.1 eV", "program": "VASP 6.6.1", "values": {"Sommerfeld coefficient": 2.77}, "minus_measured": {"Sommerfeld coefficient": -0.58}, "volume_above_measured_percent": -0.3}, {"method": "revPBE+D3's bands alone, averaged over about 0.1 eV", "program": "our DFT code", "values": {"Sommerfeld coefficient": 2.51}, "minus_measured": {"Sommerfeld coefficient": -0.84}, "volume_above_measured_percent": -6.7, "vCPU_hours": 0.09, "longest_run": "Our DFT code, revPBE+D3 relaxation (6 atoms, 8×8×8 k-mesh, 7 steps): 26 s on 4 vCPUs (Intel Xeon)"}, {"method": "rVV10's bands alone, averaged over about 0.1 eV", "program": "VASP 6.6.1", "values": {"Sommerfeld coefficient": 2.81}, "minus_measured": {"Sommerfeld coefficient": -0.54}, "volume_above_measured_percent": 1.0}, {"method": "vdW-DF-cx's bands alone, averaged over about 0.1 eV", "program": "VASP 6.6.1", "values": {"Sommerfeld coefficient": 2.73}, "minus_measured": {"Sommerfeld coefficient": -0.62}, "volume_above_measured_percent": -1.3}, {"method": "vdW-DF2's bands alone, averaged over about 0.1 eV", "program": "VASP 6.6.1", "values": {"Sommerfeld coefficient": 3.01}, "minus_measured": {"Sommerfeld coefficient": -0.34}, "volume_above_measured_percent": 6.7}, {"method": "vdW-DF3-opt2's bands alone, averaged over about 0.1 eV", "program": "VASP 6.6.1", "values": {"Sommerfeld coefficient": 2.76}, "minus_measured": {"Sommerfeld coefficient": -0.59}, "volume_above_measured_percent": -0.6}], "meta-GGAs": [{"method": "LAK's bands alone, averaged over about 0.1 eV", "program": "VASP 6.6.1", "values": {"Sommerfeld coefficient": 2.48}, "minus_measured": {"Sommerfeld coefficient": -0.87}, "volume_above_measured_percent": -0.4}, {"method": "MS2's bands alone, averaged over about 0.1 eV", "program": "VASP 6.6.1", "values": {"Sommerfeld coefficient": 2.59}, "minus_measured": {"Sommerfeld coefficient": -0.76}, "volume_above_measured_percent": -1.5}, {"method": "OFR2's bands alone, averaged over about 0.1 eV", "program": "VASP 6.6.1", "values": {"Sommerfeld coefficient": 2.69}, "minus_measured": {"Sommerfeld coefficient": -0.66}, "volume_above_measured_percent": -1.8}, {"method": "revTPSS's bands alone, averaged over about 0.1 eV", "program": "VASP 6.6.1", "values": {"Sommerfeld coefficient": 2.64}, "minus_measured": {"Sommerfeld coefficient": -0.71}, "volume_above_measured_percent": -2.7}, {"method": "r²SCAN's bands alone, averaged over about 0.1 eV", "program": "our DFT code", "values": {"Sommerfeld coefficient": 2.49}, "minus_measured": {"Sommerfeld coefficient": -0.86}, "volume_above_measured_percent": -1.3, "vCPU_hours": 0.11, "longest_run": "Our DFT code, r²SCAN single point (6 atoms, 360 k-points, spin-polarised, light settings): 23 s on 4 vCPUs (Intel Xeon)"}, {"method": "r²SCAN's bands alone, averaged over about 0.1 eV", "program": "VASP 6.6.1", "values": {"Sommerfeld coefficient": 2.54}, "minus_measured": {"Sommerfeld coefficient": -0.81}, "volume_above_measured_percent": -1.3}, {"method": "r²SCAN's bands alone, averaged over about 0.1 eV", "program": "ABINIT 10.8.3", "values": {"Sommerfeld coefficient": 2.55}, "minus_measured": {"Sommerfeld coefficient": -0.8}, "volume_above_measured_percent": -1.0}, {"method": "r²SCAN+D3's bands alone, averaged over about 0.1 eV", "program": "our DFT code", "values": {"Sommerfeld coefficient": 2.43}, "minus_measured": {"Sommerfeld coefficient": -0.92}, "volume_above_measured_percent": -3.3, "vCPU_hours": 0.13, "longest_run": "Our DFT code, r²SCAN+D3 relaxation (6 atoms, 8×8×8 k-mesh, 7 steps): 34 s on 4 vCPUs (Intel Xeon)"}, {"method": "r²SCAN+D4's bands alone, averaged over about 0.1 eV", "program": "our DFT code", "values": {"Sommerfeld coefficient": 2.46}, "minus_measured": {"Sommerfeld coefficient": -0.89}, "volume_above_measured_percent": -2.3, "vCPU_hours": 0.15, "longest_run": "Our DFT code, r²SCAN+D4 relaxation (6 atoms, 8×8×8 k-mesh, 6 steps): 27 s on 4 vCPUs (Intel Xeon)"}, {"method": "r²SCAN+rVV10's bands alone, averaged over about 0.1 eV", "program": "our DFT code", "values": {"Sommerfeld coefficient": 2.47}, "minus_measured": {"Sommerfeld coefficient": -0.88}, "volume_above_measured_percent": -1.8, "vCPU_hours": 0.19, "longest_run": "Our DFT code, r²SCAN+rVV10 single point (6 atoms, 360 k-points, spin-polarised, light settings): 30 s on 4 vCPUs (Intel Xeon)"}, {"method": "r²SCAN-L's bands alone, averaged over about 0.1 eV", "program": "VASP 6.6.1", "values": {"Sommerfeld coefficient": 2.74}, "minus_measured": {"Sommerfeld coefficient": -0.61}, "volume_above_measured_percent": -1.0}, {"method": "SCAN's bands alone, averaged over about 0.1 eV", "program": "VASP 6.6.1", "values": {"Sommerfeld coefficient": 2.54}, "minus_measured": {"Sommerfeld coefficient": -0.81}, "volume_above_measured_percent": -1.3}]}}